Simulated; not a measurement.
{"formula": "Na2SiO3", "space_group": "Cmc2_1", "property": "formation and cohesive energy", "units": {"formation energy": "eV per atom", "cohesive energy": "eV per atom"}, "notes": ["A measured enthalpy of formation is usually for about 298 K, and from the elements in their standard states. It includes zero-point motion and the heat that the compound and its elements take up from 0 K, which a calculated formation energy leaves out.", "The measured volume is a single paper's, mostly at room temperature, and other papers' can differ from it by 1 or 2%.", "The starting structure is a measured one from the Crystallography Open Database, with 12 atoms in the primitive cell.", "A method without structure_from relaxed the crystal itself. Its time sums all of its runs on this crystal, with any search of magnetic orders. A method with structure_from starts from that ground state, whose runs its time leaves out, and so does one with relaxed_again_from, which then relaxes the crystal by its own method. Runs on elements and free atoms, which many crystals share, are mostly left out too. Machines differ, so like runs' times can differ severalfold. K-points are counted before symmetry."], "measured": [{"quantity": "enthalpy of formation", "value": -2.7, "conditions": "at room temperature, taken here to be of the form with space group Cmc2_1", "source": "quoted by Friedrich et al., arXiv:1811.08952, 2018"}, {"quantity": "cohesive energy", "value": 5.14, "conditions": "as an enthalpy, which we made from the first enthalpy of formation above and the elements' measured enthalpies of atomisation at 298 K", "source": "for the elements, Cox et al., CODATA Key Values for Thermodynamics, 1989", "remark": "Vibrations, and the free atoms' spin–orbit coupling, usually put such a value below the cohesive energy that is calculated without them, most of all with light or with heavy elements."}], "calculated": {"learned potentials": [{"method": "MACE-MPA-0 (a learned potential that was trained on PBE), at its own relaxed structure and not DFT's", "program": "UPET 0.3.1; MACE 0.3.16; ASE 3.30", "values": {"formation energy": -2.312}, "minus_measured": {"formation energy": 0.388}, "vCPU_hours": 0.94, "longest_run": "The learned potentials MACE-MPA-0, PET-MAD, PET-OMat and PET-OMATPES, relaxation in each (120 atoms): 2.5 min on 4 vCPUs (Intel Xeon)", "time_is_shared_with": ["PET-MAD", "PET-OMATPES", "PET-OMat"]}, {"method": "PET-MAD (a learned potential that was trained on r²SCAN), at its own relaxed structure and not DFT's", "program": "UPET 0.3.1; MACE 0.3.16; ASE 3.30", "values": {"formation energy": -2.562}, "minus_measured": {"formation energy": 0.138}, "vCPU_hours": 0.94, "longest_run": "The learned potentials MACE-MPA-0, PET-MAD, PET-OMat and PET-OMATPES, relaxation in each (120 atoms): 2.5 min on 4 vCPUs (Intel Xeon)", "time_is_shared_with": ["PET-OMATPES", "PET-OMat", "MACE-MPA-0"]}, {"method": "PET-OMat (a learned potential that was trained on PBE), at its own relaxed structure and not DFT's", "program": "UPET 0.3.1; MACE 0.3.16; ASE 3.30", "values": {"formation energy": -2.351}, "minus_measured": {"formation energy": 0.349}, "vCPU_hours": 0.94, "longest_run": "The learned potentials MACE-MPA-0, PET-MAD, PET-OMat and PET-OMATPES, relaxation in each (120 atoms): 2.5 min on 4 vCPUs (Intel Xeon)", "time_is_shared_with": ["PET-MAD", "PET-OMATPES", "MACE-MPA-0"]}, {"method": "PET-OMATPES (a learned potential that was trained on r²SCAN), at its own relaxed structure and not DFT's", "program": "UPET 0.3.1; MACE 0.3.16; ASE 3.30", "values": {"formation energy": -2.558}, "minus_measured": {"formation energy": 0.142}, "vCPU_hours": 0.94, "longest_run": "The learned potentials MACE-MPA-0, PET-MAD, PET-OMat and PET-OMATPES, relaxation in each (120 atoms): 2.5 min on 4 vCPUs (Intel Xeon)", "time_is_shared_with": ["PET-MAD", "PET-OMat", "MACE-MPA-0"]}], "the local density approximation": [{"method": "LDA", "program": "our DFT code", "notes": ["Its PAW files were made for PBE, and in tests two programs' LDA formation energies typically differed by 0.01 eV per atom, and by 0.02 in oxides."], "values": {"formation energy": -2.618}, "minus_measured": {"formation energy": 0.082}, "volume_above_measured_percent": -2.8, "vCPU_hours": 0.07, "longest_run": "Our DFT code, LDA single point (12 atoms, 280 k-points): 25 s on 4 vCPUs (Intel Xeon)"}], "GGAs": [{"method": "BLYP", "program": "our DFT code", "values": {"formation energy": -2.459}, "minus_measured": {"formation energy": 0.241}, "volume_above_measured_percent": 7.2, "vCPU_hours": 0.094, "longest_run": "Our DFT code, BLYP single point with band energies (12 atoms, 75 k-points, bands at 87 k-points): 29 s on 4 vCPUs (Intel Xeon)"}, {"method": "PBE", "program": "VASP 6.6.1", "values": {"formation energy": -2.339}, "minus_measured": {"formation energy": 0.361}, "volume_above_measured_percent": 5.8}, {"method": "PBE", "program": "our DFT code", "values": {"formation energy": -2.34}, "minus_measured": {"formation energy": 0.36}, "volume_above_measured_percent": 5.6, "vCPU_hours": 0.089, "longest_run": "Our DFT code, PBE single point (12 atoms, 252 k-points): 23 s on 4 vCPUs (Intel Xeon)"}, {"method": "PBEsol", "program": "our DFT code", "values": {"formation energy": -2.39}, "minus_measured": {"formation energy": 0.31}, "volume_above_measured_percent": 2.3, "vCPU_hours": 0.074, "longest_run": "Our DFT code, PBEsol single point (12 atoms, 252 k-points): 19 s on 4 vCPUs (Intel Xeon)"}, {"method": "PBEsol", "program": "VASP 6.6.1", "values": {"formation energy": -2.388}, "minus_measured": {"formation energy": 0.312}, "volume_above_measured_percent": 2.8}, {"method": "revPBE", "program": "our DFT code", "values": {"formation energy": -2.226}, "minus_measured": {"formation energy": 0.474}, "volume_above_measured_percent": 9.6, "vCPU_hours": 0.11, "longest_run": "Our DFT code, revPBE single point with band energies (12 atoms, 75 k-points, bands at 87 k-points): 29 s on 4 vCPUs (Intel Xeon)"}, {"method": "RPBE", "program": "our DFT code", "values": {"formation energy": -2.219}, "minus_measured": {"formation energy": 0.481}, "volume_above_measured_percent": 10.4, "vCPU_hours": 0.087, "longest_run": "Our DFT code, RPBE single point with band energies (12 atoms, 75 k-points, bands at 15 k-points): 16 s on 4 vCPUs (Intel Xeon)"}], "GGAs with dispersion forces": [{"method": "BEEF-vdW", "program": "VASP 6.6.1", "values": {"formation energy": -2.386}, "minus_measured": {"formation energy": 0.314}, "volume_above_measured_percent": 5.8}, {"method": "optB86b-vdW", "program": "VASP 6.6.1", "values": {"formation energy": -2.467}, "minus_measured": {"formation energy": 0.233}, "volume_above_measured_percent": 3.0}, {"method": "optB88-vdW", "program": "VASP 6.6.1", "values": {"formation energy": -2.541}, "minus_measured": {"formation energy": 0.159}, "volume_above_measured_percent": 2.8}, {"method": "PBE+D3", "program": "our DFT code", "values": {"formation energy": -2.42}, "minus_measured": {"formation energy": 0.28}, "volume_above_measured_percent": 1.8, "vCPU_hours": 0.088, "longest_run": "Our DFT code, PBE+D3 single point with band energies (12 atoms, 72 k-points, bands at 86 k-points): 28 s on 4 vCPUs (Intel Xeon)"}, {"method": "rev-vdW-DF2", "program": "VASP 6.6.1", "values": {"formation energy": -2.457}, "minus_measured": {"formation energy": 0.243}, "volume_above_measured_percent": 3.2}, {"method": "revPBE+D3", "program": "our DFT code", "values": {"formation energy": -2.377}, "minus_measured": {"formation energy": 0.323}, "volume_above_measured_percent": 2.1, "vCPU_hours": 0.1, "longest_run": "Our DFT code, revPBE+D3 single point with band energies (12 atoms, 72 k-points, bands at 86 k-points): 29 s on 4 vCPUs (Intel Xeon)"}, {"method": "rVV10", "program": "VASP 6.6.1", "values": {"formation energy": -2.473}, "minus_measured": {"formation energy": 0.227}, "volume_above_measured_percent": 3.5}, {"method": "vdW-DF-cx", "program": "VASP 6.6.1", "values": {"formation energy": -2.412}, "minus_measured": {"formation energy": 0.288}, "volume_above_measured_percent": 4.2}, {"method": "vdW-DF2", "program": "VASP 6.6.1", "values": {"formation energy": -2.577}, "minus_measured": {"formation energy": 0.123}, "volume_above_measured_percent": 5.9}, {"method": "vdW-DF3-opt2", "program": "VASP 6.6.1", "values": {"formation energy": -2.483}, "minus_measured": {"formation energy": 0.217}, "volume_above_measured_percent": 2.3}, {"method": "BEEF-vdW, with its ensemble's spread", "program": "VASP 6.6.1", "relaxed_again_from": "r²SCAN", "uncertainty_of_the_calculation": {"formation energy": 0.22}, "values": {"formation energy": -2.386}, "minus_measured": {"formation energy": 0.314}}], "meta-GGAs": [{"method": "LAK", "program": "VASP 6.6.1", "values": {"formation energy": -2.58}, "minus_measured": {"formation energy": 0.12}, "volume_above_measured_percent": -0.1}, {"method": "MS2", "program": "VASP 6.6.1", "values": {"formation energy": -2.391}, "minus_measured": {"formation energy": 0.309}, "volume_above_measured_percent": 1.1}, {"method": "revTPSS", "program": "VASP 6.6.1", "notes": ["In our tests this functional took one or more elements, which it isn't run on, to energies that seem too low by over 0.1 eV per atom. A compound could do the same."], "values": {"formation energy": -2.373}, "minus_measured": {"formation energy": 0.327}, "volume_above_measured_percent": 4.1}, {"method": "r²SCAN", "program": "our DFT code", "values": {"formation energy": -2.555, "cohesive energy": 5.11}, "minus_measured": {"formation energy": 0.145, "cohesive energy": -0.03}, "volume_above_measured_percent": 1.2, "vCPU_hours": 0.082, "longest_run": "Our DFT code, r²SCAN single point with band energies (12 atoms, 72 k-points, bands at 86 k-points): 34 s on 4 vCPUs (AMD EPYC 7R43)"}, {"method": "r²SCAN", "program": "VASP 6.6.1", "values": {"formation energy": -2.565, "cohesive energy": 5.11}, "minus_measured": {"formation energy": 0.135, "cohesive energy": -0.03}, "volume_above_measured_percent": 0.7}, {"method": "r²SCAN", "program": "ABINIT 10.8.3", "notes": ["With this program's PAW files, the formation energies of some oxides, nitrides and fluorides lay 0.04 to 0.07 eV per atom from another program's in tests."], "values": {"formation energy": -2.562}, "minus_measured": {"formation energy": 0.138}, "volume_above_measured_percent": 1.6}, {"method": "r²SCAN+D3", "program": "our DFT code", "values": {"formation energy": -2.597}, "minus_measured": {"formation energy": 0.103}, "volume_above_measured_percent": -0.5, "vCPU_hours": 0.094, "longest_run": "Our DFT code, r²SCAN+D3 single point (12 atoms, 252 k-points): 30 s on 4 vCPUs (Intel Xeon)"}, {"method": "r²SCAN+D4", "program": "our DFT code", "values": {"formation energy": -2.579}, "minus_measured": {"formation energy": 0.121}, "volume_above_measured_percent": 0.4, "vCPU_hours": 0.072, "longest_run": "Our DFT code, r²SCAN+D4 single point (12 atoms, 252 k-points): 18 s on 4 vCPUs (Intel Xeon)"}, {"method": "r²SCAN+rVV10", "program": "our DFT code", "values": {"formation energy": -2.585, "cohesive energy": 5.19}, "minus_measured": {"formation energy": 0.115, "cohesive energy": 0.05}, "volume_above_measured_percent": 0.0, "vCPU_hours": 0.11, "longest_run": "Our DFT code, r²SCAN+rVV10 single point (12 atoms, 252 k-points): 20 s on 4 vCPUs (Intel Xeon)"}, {"method": "SCAN", "program": "VASP 6.6.1", "values": {"formation energy": -2.583}, "minus_measured": {"formation energy": 0.117}, "volume_above_measured_percent": -0.4}], "hybrid functionals": [{"method": "B3LYP", "program": "our DFT code", "values": {"formation energy": -2.573}, "minus_measured": {"formation energy": 0.127}, "volume_above_measured_percent": 3.6, "vCPU_hours": 0.33, "longest_run": "Our DFT code, B3LYP single point with band energies (12 atoms, 36 k-points, bands at 1 k-point): 25 s on 16 vCPUs (Intel Xeon)"}, {"method": "HSE06", "program": "our DFT code", "values": {"formation energy": -2.431}, "minus_measured": {"formation energy": 0.269}, "volume_above_measured_percent": 2.3, "vCPU_hours": 0.21, "longest_run": "Our DFT code, r²SCAN single point (12 atoms, 252 k-points): 19 s on 4 vCPUs (Intel Xeon Platinum 8488C)"}, {"method": "HSE06", "program": "VASP 6.6.1", "values": {"formation energy": -2.43}, "minus_measured": {"formation energy": 0.27}, "volume_above_measured_percent": 2.6}, {"method": "HSE06+D3", "program": "our DFT code", "values": {"formation energy": -2.524}, "minus_measured": {"formation energy": 0.176}, "volume_above_measured_percent": -2.1, "vCPU_hours": 0.31, "longest_run": "Our DFT code, r²SCAN+rVV10 single point (12 atoms, 252 k-points): 33 s on 4 vCPUs (Intel Xeon)"}, {"method": "HSEsol", "program": "our DFT code", "values": {"formation energy": -2.486}, "minus_measured": {"formation energy": 0.214}, "volume_above_measured_percent": -0.1, "vCPU_hours": 0.4, "longest_run": "Our DFT code, HSEsol relaxation (12 atoms, 32 k-points, 5 steps): 60 s on 16 vCPUs (AMD EPYC)"}, {"method": "PBE0", "program": "our DFT code", "values": {"formation energy": -2.44}, "minus_measured": {"formation energy": 0.26}, "volume_above_measured_percent": 2.2, "vCPU_hours": 0.36, "longest_run": "Our DFT code, PBE0 relaxation (12 atoms, 32 k-points, 5 steps): 45 s on 16 vCPUs (Intel Xeon)"}, {"method": "r²SCAN0", "program": "our DFT code", "values": {"formation energy": -2.591}, "minus_measured": {"formation energy": 0.109}, "volume_above_measured_percent": -0.5, "vCPU_hours": 0.4, "longest_run": "Our DFT code, r²SCAN0 relaxation (12 atoms, 32 k-points, 6 steps): 59 s on 16 vCPUs (Intel Xeon)"}, {"method": "r²SCANh", "program": "our DFT code", "values": {"formation energy": -2.57}, "minus_measured": {"formation energy": 0.13}, "volume_above_measured_percent": 0.5, "vCPU_hours": 0.42, "longest_run": "Our DFT code, r²SCANh relaxation (12 atoms, 32 k-points, 5 steps): 52 s on 16 vCPUs (Intel Xeon)"}], "the RPA": [{"method": "RPA", "program": "VASP 6.6.1", "structure_from": "r²SCAN", "uncertainty_of_the_calculation": {"formation energy": 0.04, "cohesive energy": 0.05}, "notes": ["The RPA's orbitals, r²SCAN's and not PBEsol's, were chosen here partly because they matched measured energies and volumes slightly better, in tests that may have included this crystal.", "In our tests on seven salts of Na, the RPA's formation energies on r²SCAN's orbitals were lower in VASP than in a second program, by 0.02 to 0.04 eV per atom."], "values": {"formation energy": -2.62, "cohesive energy": 4.93}, "minus_measured": {"formation energy": 0.08, "cohesive energy": -0.21}}], "quantum Monte Carlo and coupled clusters": [{"method": "AFQMC", "program": "Our DFT code; VASP 6.6.1", "structure_from": "r²SCAN", "uncertainty_of_the_calculation": {"cohesive energy": 0.08}, "notes": ["Our DFT code calculated the energy by auxiliary-field quantum Monte Carlo (AFQMC) for the structure that r²SCAN relaxed, in a supercell of 12 atoms at one k-point, with a basis made from PBEsol's orbitals. VASP carried it to the infinite crystal by the random-phase approximation (RPA) on Hartree–Fock orbitals."], "values": {"cohesive energy": 5.13}, "minus_measured": {"cohesive energy": -0.01}}, {"method": "diffusion Monte Carlo", "program": "QMCPACK 4.4.0; Quantum ESPRESSO 7.5", "structure_from": "r²SCAN", "uncertainty_of_the_calculation": {"cohesive energy": 0.07}, "values": {"cohesive energy": 5.17}, "minus_measured": {"cohesive energy": 0.03}}]}, "without_a_value": [{"methods": ["AM05 in VASP"], "why": "It ran, and gave no value of this that we count. Its report says: Elemental O couldn't be calculated in AM05, so there is no formation energy."}, {"methods": ["r²SCAN-L in VASP"], "why": "Our set-up doesn't run it."}, {"methods": ["OFR2 in VASP"], "why": "Our set-up doesn't run it."}]}